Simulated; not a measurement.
{"formula": "SbSBr", "space_group": "Pnma", "property": "cell", "units": {"volume": "Å³ per atom", "a": "Å", "b": "Å", "c": "Å"}, "notes": ["The measured volume is a single paper's, mostly at room temperature, and other papers' can differ from it by 1 or 2%.", "A calculated cell leaves out zero-point and thermal expansion, unless its method names them.", "The starting structure is a measured one from the Crystallography Open Database, with 12 atoms in the primitive cell.", "A method without structure_from relaxed the crystal itself. Its time sums all of its runs on this crystal, with any search of magnetic orders. A method with structure_from starts from that ground state, whose runs its time leaves out, and so does one with relaxed_again_from, which then relaxes the crystal by its own method. Runs on elements and free atoms, which many crystals share, are mostly left out too. Machines differ, so like runs' times can differ severalfold. K-points are counted before symmetry."], "caution": "Some of these results are doubtful; see the notes after them.", "measured": [{"quantity": "volume", "value": 26.01, "conditions": "at an unlisted temperature", "source": "Inushima, Journal of Physics and Chemistry of Solids 60, 587, 1999; COD 1521208"}, {"quantity": "a", "value": 8.178, "conditions": "at an unlisted temperature", "source": "Inushima, Journal of Physics and Chemistry of Solids 60, 587, 1999; COD 1521208"}, {"quantity": "b", "value": 3.934, "conditions": "at an unlisted temperature", "source": "Inushima, Journal of Physics and Chemistry of Solids 60, 587, 1999; COD 1521208"}, {"quantity": "c", "value": 9.7, "conditions": "at an unlisted temperature", "source": "Inushima, Journal of Physics and Chemistry of Solids 60, 587, 1999; COD 1521208"}], "calculated": {"the local density approximation": [{"method": "LDA", "program": "our DFT code", "values": {"volume": 24.73, "a": 7.999, "b": 3.882, "c": 9.557}, "minus_measured": {"volume": -1.28, "a": -0.179, "b": -0.052, "c": -0.143}, "volume_above_measured_percent": -4.9, "vCPU_hours": 0.23, "longest_run": "Our DFT code, LDA relaxation (12 atoms, 36 k-points, 11 steps): 82 s on 4 vCPUs (Intel Xeon)"}], "GGAs": [{"method": "AM05", "program": "VASP 6.6.1", "caution": "Some of these results are doubtful; see the notes after them.", "values": {"volume": 29.8, "a": 8.271, "b": 3.92, "c": 11.027}, "minus_measured": {"volume": 3.79, "a": 0.093, "b": -0.014, "c": 1.327}, "volume_above_measured_percent": 14.6}, {"method": "BLYP", "program": "our DFT code", "caution": "Some of these results are doubtful; see the notes after them.", "values": {"volume": 42.44}, "minus_measured": {"volume": 16.43}, "volume_above_measured_percent": 63.2, "vCPU_hours": 0.27, "longest_run": "Our DFT code, BLYP relaxation (12 atoms, 36 k-points, 14 steps): 92 s on 4 vCPUs (Intel Xeon)"}, {"method": "PBE", "program": "VASP 6.6.1", "values": {"volume": 31.04, "a": 8.576, "b": 3.99, "c": 10.885}, "minus_measured": {"volume": 5.03, "a": 0.398, "b": 0.056, "c": 1.185}, "volume_above_measured_percent": 19.4}, {"method": "PBE", "program": "our DFT code", "values": {"volume": 31.06, "a": 8.548, "b": 3.989, "c": 10.929}, "minus_measured": {"volume": 5.05, "a": 0.37, "b": 0.055, "c": 1.229}, "volume_above_measured_percent": 19.4, "vCPU_hours": 0.22, "longest_run": "Our DFT code, PBE single point with band energies (12 atoms, 36 k-points, bands at 67 k-points): 78 s on 4 vCPUs (Intel Xeon)"}, {"method": "PBEsol", "program": "our DFT code", "values": {"volume": 26.2, "a": 8.157, "b": 3.911, "c": 9.856}, "minus_measured": {"volume": 0.19, "a": -0.021, "b": -0.023, "c": 0.156}, "volume_above_measured_percent": 0.8, "vCPU_hours": 0.2, "longest_run": "Our DFT code, PBEsol single point with band energies (12 atoms, 36 k-points, bands at 33 k-points): 51 s on 4 vCPUs (Intel Xeon)"}, {"method": "PBEsol", "program": "VASP 6.6.1", "values": {"volume": 26.27, "a": 8.147, "b": 3.912, "c": 9.893}, "minus_measured": {"volume": 0.26, "a": -0.031, "b": -0.022, "c": 0.193}, "volume_above_measured_percent": 1.0}, {"method": "revPBE", "program": "our DFT code", "caution": "Some of these results are doubtful; see the notes after them.", "values": {"volume": 44.08, "a": 10.74, "b": 4.074, "c": 12.089}, "minus_measured": {"volume": 18.07, "a": 2.562, "b": 0.14, "c": 2.389}, "volume_above_measured_percent": 69.5, "vCPU_hours": 0.34, "longest_run": "Our DFT code, revPBE relaxation (12 atoms, 36 k-points, 14 steps): 2.1 min on 4 vCPUs (Intel Xeon)"}, {"method": "RPBE", "program": "our DFT code", "caution": "Some of these results are doubtful; see the notes after them.", "values": {"volume": 41.64, "a": 10.681, "b": 4.087, "c": 11.447}, "minus_measured": {"volume": 15.63, "a": 2.503, "b": 0.153, "c": 1.747}, "volume_above_measured_percent": 60.1, "vCPU_hours": 0.29, "longest_run": "Our DFT code, RPBE relaxation (12 atoms, 36 k-points, 13 steps): 84 s on 4 vCPUs (Intel Xeon)"}], "GGAs with dispersion forces": [{"method": "BEEF-vdW", "program": "VASP 6.6.1", "values": {"volume": 30.63, "a": 8.798, "b": 4.038, "c": 10.347}, "minus_measured": {"volume": 4.62, "a": 0.62, "b": 0.104, "c": 0.647}, "volume_above_measured_percent": 17.8}, {"method": "optB86b-vdW", "program": "VASP 6.6.1", "values": {"volume": 26.63, "a": 8.25, "b": 3.95, "c": 9.806}, "minus_measured": {"volume": 0.62, "a": 0.072, "b": 0.016, "c": 0.106}, "volume_above_measured_percent": 2.4}, {"method": "optB88-vdW", "program": "VASP 6.6.1", "values": {"volume": 27.35, "a": 8.344, "b": 3.984, "c": 9.873}, "minus_measured": {"volume": 1.34, "a": 0.166, "b": 0.05, "c": 0.173}, "volume_above_measured_percent": 5.2}, {"method": "PBE+D3", "program": "our DFT code", "values": {"volume": 26.12, "a": 8.203, "b": 3.934, "c": 9.711}, "minus_measured": {"volume": 0.11, "a": 0.025, "b": 0.0, "c": 0.011}, "volume_above_measured_percent": 0.4, "vCPU_hours": 0.18, "longest_run": "Our DFT code, PBE+D3 single point (12 atoms, 36 k-points, spin-polarised): 44 s on 4 vCPUs (Intel Xeon)"}, {"method": "rev-vdW-DF2", "program": "VASP 6.6.1", "values": {"volume": 26.76, "a": 8.266, "b": 3.959, "c": 9.814}, "minus_measured": {"volume": 0.75, "a": 0.088, "b": 0.025, "c": 0.114}, "volume_above_measured_percent": 2.9}, {"method": "revPBE+D3", "program": "our DFT code", "values": {"volume": 25.23, "a": 8.098, "b": 3.914, "c": 9.551}, "minus_measured": {"volume": -0.78, "a": -0.08, "b": -0.02, "c": -0.149}, "volume_above_measured_percent": -3.0, "vCPU_hours": 0.26, "longest_run": "Our DFT code, revPBE+D3 single point with band energies (12 atoms, 36 k-points, bands at 66 k-points): 74 s on 4 vCPUs (Intel Xeon)"}, {"method": "rVV10", "program": "VASP 6.6.1", "values": {"volume": 27.6, "a": 8.333, "b": 4.018, "c": 9.892}, "minus_measured": {"volume": 1.59, "a": 0.155, "b": 0.084, "c": 0.192}, "volume_above_measured_percent": 6.1}, {"method": "vdW-DF-cx", "program": "VASP 6.6.1", "values": {"volume": 26.01, "a": 8.161, "b": 3.924, "c": 9.746}, "minus_measured": {"volume": 0.0, "a": -0.017, "b": -0.01, "c": 0.046}, "volume_above_measured_percent": 0.0}, {"method": "vdW-DF2", "program": "VASP 6.6.1", "values": {"volume": 30.83, "a": 8.765, "b": 4.137, "c": 10.202}, "minus_measured": {"volume": 4.82, "a": 0.587, "b": 0.203, "c": 0.502}, "volume_above_measured_percent": 18.6}, {"method": "vdW-DF3-opt2", "program": "VASP 6.6.1", "values": {"volume": 26.41, "a": 8.219, "b": 3.95, "c": 9.761}, "minus_measured": {"volume": 0.4, "a": 0.041, "b": 0.016, "c": 0.061}, "volume_above_measured_percent": 1.5}], "meta-GGAs": [{"method": "LAK", "program": "VASP 6.6.1", "values": {"volume": 29.17, "a": 8.637, "b": 4.061, "c": 9.981}, "minus_measured": {"volume": 3.16, "a": 0.459, "b": 0.127, "c": 0.281}, "volume_above_measured_percent": 12.2}, {"method": "MS2", "program": "VASP 6.6.1", "values": {"volume": 27.93, "a": 8.431, "b": 3.93, "c": 10.116}, "minus_measured": {"volume": 1.92, "a": 0.253, "b": -0.004, "c": 0.416}, "volume_above_measured_percent": 7.4, "notes_on_the_results": {"notes": ["With the PAW file Sb_sv_GW, MS2's forces can be rough on this run's grid, so the atoms' positions and the cell may be slightly off, and with them the gap and its edges' k-points."]}}, {"method": "OFR2", "program": "VASP 6.6.1", "values": {"volume": 26.87, "a": 8.307, "b": 3.926, "c": 9.888}, "minus_measured": {"volume": 0.86, "a": 0.129, "b": -0.008, "c": 0.188}, "volume_above_measured_percent": 3.3}, {"method": "revTPSS", "program": "VASP 6.6.1", "values": {"volume": 27.72, "a": 8.28, "b": 3.94, "c": 10.196}, "minus_measured": {"volume": 1.71, "a": 0.102, "b": 0.006, "c": 0.496}, "volume_above_measured_percent": 6.6}, {"method": "r²SCAN", "program": "our DFT code", "values": {"volume": 28.33, "a": 8.526, "b": 3.973, "c": 10.034}, "minus_measured": {"volume": 2.32, "a": 0.348, "b": 0.039, "c": 0.334}, "volume_above_measured_percent": 8.9, "vCPU_hours": 0.16, "longest_run": "Our DFT code, r²SCAN relaxation (12 atoms, 120 k-points, 2 steps): 13 s on 16 vCPUs (AMD EPYC)"}, {"method": "r²SCAN", "program": "VASP 6.6.1", "values": {"volume": 28.35, "a": 8.512, "b": 3.974, "c": 10.055}, "minus_measured": {"volume": 2.34, "a": 0.334, "b": 0.04, "c": 0.355}, "volume_above_measured_percent": 9.0}, {"method": "r²SCAN", "program": "ABINIT 10.8.3", "values": {"volume": 28.35, "a": 8.512, "b": 3.976, "c": 10.055}, "minus_measured": {"volume": 2.34, "a": 0.334, "b": 0.042, "c": 0.355}, "volume_above_measured_percent": 9.0}, {"method": "r²SCAN+D3", "program": "our DFT code", "values": {"volume": 26.89, "a": 8.353, "b": 3.947, "c": 9.785}, "minus_measured": {"volume": 0.88, "a": 0.175, "b": 0.013, "c": 0.085}, "volume_above_measured_percent": 3.4, "vCPU_hours": 0.23, "longest_run": "Our DFT code, r²SCAN+D3 relaxation (12 atoms, 36 k-points, 10 steps): 77 s on 4 vCPUs (Intel Xeon)"}, {"method": "r²SCAN+D4", "program": "our DFT code", "values": {"volume": 27.18, "a": 8.392, "b": 3.953, "c": 9.833}, "minus_measured": {"volume": 1.17, "a": 0.214, "b": 0.019, "c": 0.133}, "volume_above_measured_percent": 4.5, "vCPU_hours": 0.27, "longest_run": "Our DFT code, r²SCAN+D4 relaxation (12 atoms, 36 k-points, 9 steps): 92 s on 4 vCPUs (Intel Xeon)"}, {"method": "r²SCAN+rVV10", "program": "our DFT code", "values": {"volume": 26.79, "a": 8.332, "b": 3.948, "c": 9.774}, "minus_measured": {"volume": 0.78, "a": 0.154, "b": 0.014, "c": 0.074}, "volume_above_measured_percent": 3.0, "vCPU_hours": 0.16, "longest_run": "Our DFT code, r²SCAN+rVV10 single point (12 atoms, 36 k-points, spin-polarised): 12 s on 4 vCPUs (AMD EPYC)"}, {"method": "r²SCAN-L", "program": "VASP 6.6.1", "values": {"volume": 28.21, "a": 8.489, "b": 3.975, "c": 10.032}, "minus_measured": {"volume": 2.2, "a": 0.311, "b": 0.041, "c": 0.332}, "volume_above_measured_percent": 8.5}, {"method": "SCAN", "program": "VASP 6.6.1", "values": {"volume": 27.85, "a": 8.431, "b": 3.961, "c": 10.008}, "minus_measured": {"volume": 1.84, "a": 0.253, "b": 0.027, "c": 0.308}, "volume_above_measured_percent": 7.1}], "hybrid functionals": [{"method": "B3LYP", "program": "our DFT code", "caution": "Some of these results are doubtful; see the notes after them.", "values": {"volume": 37.59, "a": 9.103, "b": 4.067, "c": 12.185}, "minus_measured": {"volume": 11.58, "a": 0.925, "b": 0.133, "c": 2.485}, "volume_above_measured_percent": 44.6, "vCPU_hours": 0.83, "longest_run": "Our DFT code, B3LYP relaxation (12 atoms, 20 k-points, 13 steps): 1.8 min on 16 vCPUs (Intel Xeon)"}, {"method": "HSE06", "program": "our DFT code", "values": {"volume": 29.82, "a": 8.562, "b": 3.961, "c": 10.553}, "minus_measured": {"volume": 3.81, "a": 0.384, "b": 0.027, "c": 0.853}, "volume_above_measured_percent": 14.7, "vCPU_hours": 0.74, "longest_run": "Our DFT code, HSE06 relaxation (12 atoms, 20 k-points, 10 steps): 1.7 min on 16 vCPUs (AMD EPYC)"}, {"method": "HSE06", "program": "VASP 6.6.1", "values": {"volume": 29.07, "a": 8.611, "b": 3.96, "c": 10.231}, "minus_measured": {"volume": 3.06, "a": 0.433, "b": 0.026, "c": 0.531}, "volume_above_measured_percent": 11.8}, {"method": "HSE06+D3", "program": "our DFT code", "values": {"volume": 25.23, "a": 8.098, "b": 3.897, "c": 9.594}, "minus_measured": {"volume": -0.78, "a": -0.08, "b": -0.037, "c": -0.106}, "volume_above_measured_percent": -3.0, "vCPU_hours": 0.47, "longest_run": "Our DFT code, HSE06+D3 relaxation (12 atoms, 20 k-points, 8 steps): 44 s on 16 vCPUs (Intel Xeon)"}, {"method": "HSEsol", "program": "our DFT code", "values": {"volume": 26.59, "a": 8.212, "b": 3.911, "c": 9.935}, "minus_measured": {"volume": 0.58, "a": 0.034, "b": -0.023, "c": 0.235}, "volume_above_measured_percent": 2.2, "vCPU_hours": 1.6, "longest_run": "Our DFT code, HSEsol relaxation (12 atoms, 20 k-points, 9 steps): 3.9 min on 16 vCPUs (AMD EPYC)"}, {"method": "PBE0", "program": "our DFT code", "values": {"volume": 29.61, "a": 8.541, "b": 3.96, "c": 10.506}, "minus_measured": {"volume": 3.6, "a": 0.363, "b": 0.026, "c": 0.806}, "volume_above_measured_percent": 13.9, "vCPU_hours": 0.59, "longest_run": "Our DFT code, PBE0 relaxation (12 atoms, 20 k-points, 10 steps): 57 s on 16 vCPUs (AMD EPYC)"}, {"method": "r²SCAN0", "program": "our DFT code", "values": {"volume": 28.1, "a": 8.498, "b": 3.956, "c": 10.031}, "minus_measured": {"volume": 2.09, "a": 0.32, "b": 0.022, "c": 0.331}, "volume_above_measured_percent": 8.1, "vCPU_hours": 0.69, "longest_run": "Our DFT code, r²SCAN0 relaxation (12 atoms, 20 k-points, 7 steps): 62 s on 16 vCPUs (Intel Xeon)"}, {"method": "r²SCANh", "program": "our DFT code", "values": {"volume": 28.26, "a": 8.515, "b": 3.965, "c": 10.045}, "minus_measured": {"volume": 2.25, "a": 0.337, "b": 0.031, "c": 0.345}, "volume_above_measured_percent": 8.7, "vCPU_hours": 0.72, "longest_run": "Our DFT code, r²SCAN single point with band energies (12 atoms, 36 k-points, bands at 28 k-points): 59 s on 4 vCPUs (Intel Xeon)"}]}, "notes_on_the_results": {"notes_on_several_methods": [{"methods": ["AM05", "BLYP", "PBE in our DFT code", "revPBE", "RPBE", "B3LYP"], "note": "Its relaxation moved far from the starting structure, so its bonding may differ from the real crystal's."}, {"methods": ["BLYP", "revPBE", "RPBE", "B3LYP"], "note": "Its layers, chains or molecules are all but unbound in this functional, so its volume probably depends on where the relaxation stopped."}]}}